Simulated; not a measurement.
{"formula": "Rb2CuVS4", "space_group": "Fddd", "property": "cell", "units": {"volume": "Å³ per atom", "a": "Å", "b": "Å", "c": "Å"}, "notes": ["The measured volume is a single paper's, mostly at room temperature, and other papers' can differ from it by 1 or 2%.", "A calculated cell leaves out zero-point and thermal expansion, unless its method names them.", "The starting structure is a measured one from the Crystallography Open Database, with 16 atoms in the primitive cell.", "The ground states with a U are in PBE+U (U = 2.4 eV on V).", "A method without structure_from relaxed the crystal itself. Its time sums all of its runs on this crystal, with any search of magnetic orders. A method with structure_from starts from that ground state, whose runs its time leaves out, and so does one with relaxed_again_from, which then relaxes the crystal by its own method. Runs on elements and free atoms, which many crystals share, are mostly left out too. Machines differ, so like runs' times can differ severalfold. K-points are counted before symmetry."], "measured": [{"quantity": "volume", "value": 26.55, "conditions": "at 293 K", "source": "Rumpf et al., European Journal of Solid State and Inorganic Chemistry 34, 1187, 1997; COD 4030899"}, {"quantity": "a", "value": 5.448, "conditions": "at 293 K", "source": "Rumpf et al., European Journal of Solid State and Inorganic Chemistry 34, 1187, 1997; COD 4030899"}, {"quantity": "b", "value": 13.31, "conditions": "at 293 K", "source": "Rumpf et al., European Journal of Solid State and Inorganic Chemistry 34, 1187, 1997; COD 4030899"}, {"quantity": "c", "value": 23.431, "conditions": "at 293 K", "source": "Rumpf et al., European Journal of Solid State and Inorganic Chemistry 34, 1187, 1997; COD 4030899"}], "calculated": {"the local density approximation": [{"method": "LDA", "program": "our DFT code", "values": {"volume": 24.04, "a": 5.297, "b": 12.882, "c": 22.548}, "minus_measured": {"volume": -2.51, "a": -0.151, "b": -0.428, "c": -0.883}, "volume_above_measured_percent": -9.4, "vCPU_hours": 0.076, "longest_run": "Our DFT code, LDA single point (16 atoms, 160 k-points): 15 s on 4 vCPUs (AMD EPYC)"}], "GGAs": [{"method": "AM05", "program": "VASP 6.6.1", "values": {"volume": 27.07, "a": 5.378, "b": 13.533, "c": 23.808}, "minus_measured": {"volume": 0.52, "a": -0.07, "b": 0.223, "c": 0.377}, "volume_above_measured_percent": 2.0}, {"method": "BLYP", "program": "our DFT code", "values": {"volume": 30.15, "a": 5.561, "b": 14.064, "c": 24.676}, "minus_measured": {"volume": 3.6, "a": 0.113, "b": 0.754, "c": 1.245}, "volume_above_measured_percent": 13.6, "vCPU_hours": 0.093, "longest_run": "Our DFT code, BLYP single point with band energies (16 atoms, 20 k-points, bands at 14 k-points): 15 s on 4 vCPUs (AMD EPYC)"}, {"method": "PBE", "program": "VASP 6.6.1", "values": {"volume": 27.97, "a": 5.454, "b": 13.666, "c": 24.021}, "minus_measured": {"volume": 1.42, "a": 0.006, "b": 0.356, "c": 0.59}, "volume_above_measured_percent": 5.4}, {"method": "PBE", "program": "our DFT code", "values": {"volume": 27.98, "a": 5.453, "b": 13.671, "c": 24.019}, "minus_measured": {"volume": 1.43, "a": 0.005, "b": 0.361, "c": 0.588}, "volume_above_measured_percent": 5.4, "vCPU_hours": 0.11, "longest_run": "Our DFT code, PBE single point with band energies (16 atoms, 20 k-points, bands at 64 k-points): 13 s on 16 vCPUs (Intel Xeon)"}, {"method": "PBEsol", "program": "our DFT code", "values": {"volume": 25.76, "a": 5.362, "b": 13.234, "c": 23.234}, "minus_measured": {"volume": -0.79, "a": -0.086, "b": -0.076, "c": -0.197}, "volume_above_measured_percent": -3.0, "vCPU_hours": 0.066, "longest_run": "Our DFT code, PBEsol single point (16 atoms, 160 k-points): 16 s on 4 vCPUs (AMD EPYC)"}, {"method": "PBEsol", "program": "VASP 6.6.1", "values": {"volume": 25.79, "a": 5.365, "b": 13.245, "c": 23.231}, "minus_measured": {"volume": -0.76, "a": -0.083, "b": -0.065, "c": -0.2}, "volume_above_measured_percent": -2.8}, {"method": "revPBE", "program": "our DFT code", "values": {"volume": 30.17, "a": 5.512, "b": 14.085, "c": 24.868}, "minus_measured": {"volume": 3.62, "a": 0.064, "b": 0.775, "c": 1.437}, "volume_above_measured_percent": 13.6, "vCPU_hours": 0.11, "longest_run": "Our DFT code, revPBE single point with band energies (16 atoms, 20 k-points, bands at 22 k-points): 17 s on 4 vCPUs (AMD EPYC)"}, {"method": "RPBE", "program": "our DFT code", "values": {"volume": 30.67, "a": 5.531, "b": 14.178, "c": 25.031}, "minus_measured": {"volume": 4.12, "a": 0.083, "b": 0.868, "c": 1.6}, "volume_above_measured_percent": 15.5, "vCPU_hours": 0.22, "longest_run": "Our DFT code, RPBE single point with band energies (16 atoms, 20 k-points, bands at 64 k-points): 34 s on 16 vCPUs (Intel Xeon)"}], "GGAs with dispersion forces": [{"method": "BEEF-vdW", "program": "VASP 6.6.1", "values": {"volume": 28.52, "a": 5.496, "b": 13.733, "c": 24.182}, "minus_measured": {"volume": 1.97, "a": 0.048, "b": 0.423, "c": 0.751}, "volume_above_measured_percent": 7.4}, {"method": "optB86b-vdW", "program": "VASP 6.6.1", "values": {"volume": 25.91, "a": 5.416, "b": 13.205, "c": 23.185}, "minus_measured": {"volume": -0.64, "a": -0.032, "b": -0.105, "c": -0.246}, "volume_above_measured_percent": -2.4}, {"method": "optB88-vdW", "program": "VASP 6.6.1", "values": {"volume": 26.22, "a": 5.448, "b": 13.255, "c": 23.239}, "minus_measured": {"volume": -0.33, "a": 0.0, "b": -0.055, "c": -0.192}, "volume_above_measured_percent": -1.2}, {"method": "PBE+D3", "program": "our DFT code", "values": {"volume": 25.73, "a": 5.394, "b": 13.205, "c": 23.121}, "minus_measured": {"volume": -0.82, "a": -0.054, "b": -0.105, "c": -0.31}, "volume_above_measured_percent": -3.1, "vCPU_hours": 0.084, "longest_run": "Our DFT code, PBE+D3 single point with band energies (16 atoms, 20 k-points, bands at 28 k-points): 17 s on 4 vCPUs (AMD EPYC)"}, {"method": "rev-vdW-DF2", "program": "VASP 6.6.1", "values": {"volume": 26.03, "a": 5.422, "b": 13.236, "c": 23.216}, "minus_measured": {"volume": -0.52, "a": -0.026, "b": -0.074, "c": -0.215}, "volume_above_measured_percent": -1.9}, {"method": "revPBE+D3", "program": "our DFT code", "values": {"volume": 25.64, "a": 5.388, "b": 13.195, "c": 23.081}, "minus_measured": {"volume": -0.91, "a": -0.06, "b": -0.115, "c": -0.35}, "volume_above_measured_percent": -3.4, "vCPU_hours": 0.087, "longest_run": "Our DFT code, revPBE+D3 single point with band energies (16 atoms, 20 k-points, bands at 28 k-points): 18 s on 4 vCPUs (AMD EPYC)"}, {"method": "rVV10", "program": "VASP 6.6.1", "values": {"volume": 26.26, "a": 5.466, "b": 13.26, "c": 23.187}, "minus_measured": {"volume": -0.29, "a": 0.018, "b": -0.05, "c": -0.244}, "volume_above_measured_percent": -1.1}, {"method": "vdW-DF-cx", "program": "VASP 6.6.1", "values": {"volume": 25.79, "a": 5.395, "b": 13.188, "c": 23.197}, "minus_measured": {"volume": -0.76, "a": -0.053, "b": -0.122, "c": -0.234}, "volume_above_measured_percent": -2.9}, {"method": "vdW-DF2", "program": "VASP 6.6.1", "values": {"volume": 28.47, "a": 5.596, "b": 13.651, "c": 23.848}, "minus_measured": {"volume": 1.92, "a": 0.148, "b": 0.341, "c": 0.417}, "volume_above_measured_percent": 7.2}, {"method": "vdW-DF3-opt2", "program": "VASP 6.6.1", "values": {"volume": 25.65, "a": 5.41, "b": 13.156, "c": 23.063}, "minus_measured": {"volume": -0.9, "a": -0.038, "b": -0.154, "c": -0.368}, "volume_above_measured_percent": -3.4}], "meta-GGAs": [{"method": "LAK", "program": "VASP 6.6.1", "values": {"volume": 27.07, "a": 5.487, "b": 13.458, "c": 23.461}, "minus_measured": {"volume": 0.52, "a": 0.039, "b": 0.148, "c": 0.03}, "volume_above_measured_percent": 2.0}, {"method": "MS2", "program": "VASP 6.6.1", "values": {"volume": 26.73, "a": 5.393, "b": 13.447, "c": 23.591}, "minus_measured": {"volume": 0.18, "a": -0.055, "b": 0.137, "c": 0.16}, "volume_above_measured_percent": 0.7}, {"method": "revTPSS", "program": "VASP 6.6.1", "values": {"volume": 27.17, "a": 5.394, "b": 13.534, "c": 23.817}, "minus_measured": {"volume": 0.62, "a": -0.054, "b": 0.224, "c": 0.386}, "volume_above_measured_percent": 2.3}, {"method": "r²SCAN", "program": "our DFT code", "values": {"volume": 26.89, "a": 5.425, "b": 13.437, "c": 23.604}, "minus_measured": {"volume": 0.34, "a": -0.023, "b": 0.127, "c": 0.173}, "volume_above_measured_percent": 1.3, "vCPU_hours": 0.15, "longest_run": "Our DFT code, r²SCAN single point with band energies (16 atoms, 20 k-points, bands at 22 k-points): 18 s on 4 vCPUs (AMD EPYC)"}, {"method": "r²SCAN", "program": "VASP 6.6.1", "values": {"volume": 26.89, "a": 5.422, "b": 13.441, "c": 23.616}, "minus_measured": {"volume": 0.34, "a": -0.026, "b": 0.131, "c": 0.185}, "volume_above_measured_percent": 1.3}, {"method": "r²SCAN", "program": "ABINIT 10.8.3", "values": {"volume": 27.09, "a": 5.43, "b": 13.482, "c": 23.68}, "minus_measured": {"volume": 0.54, "a": -0.018, "b": 0.172, "c": 0.249}, "volume_above_measured_percent": 2.0}, {"method": "r²SCAN+D3", "program": "our DFT code", "values": {"volume": 25.86, "a": 5.403, "b": 13.22, "c": 23.167}, "minus_measured": {"volume": -0.69, "a": -0.045, "b": -0.09, "c": -0.264}, "volume_above_measured_percent": -2.6, "vCPU_hours": 0.17, "longest_run": "Our DFT code, r²SCAN+D3 single point with band energies (16 atoms, 20 k-points, bands at 29 k-points): 15 s on 4 vCPUs (AMD EPYC)"}, {"method": "r²SCAN+D4", "program": "our DFT code", "values": {"volume": 26.3, "a": 5.412, "b": 13.312, "c": 23.358}, "minus_measured": {"volume": -0.25, "a": -0.036, "b": 0.002, "c": -0.073}, "volume_above_measured_percent": -0.9, "vCPU_hours": 0.14, "longest_run": "Our DFT code, r²SCAN+D4 single point with band energies (16 atoms, 20 k-points, bands at 28 k-points): 15 s on 4 vCPUs (AMD EPYC)"}, {"method": "r²SCAN+rVV10", "program": "our DFT code", "values": {"volume": 25.89, "a": 5.405, "b": 13.221, "c": 23.186}, "minus_measured": {"volume": -0.66, "a": -0.043, "b": -0.089, "c": -0.245}, "volume_above_measured_percent": -2.5, "vCPU_hours": 0.2, "longest_run": "Our DFT code, r²SCAN+rVV10 single point with band energies (16 atoms, 20 k-points, bands at 29 k-points): 15 s on 16 vCPUs (Intel Xeon)"}], "functionals with a Hubbard U": [{"method": "PBE+U", "program": "our DFT code", "values": {"volume": 28.05, "a": 5.473, "b": 13.673, "c": 23.991}, "minus_measured": {"volume": 1.5, "a": 0.025, "b": 0.363, "c": 0.56}, "volume_above_measured_percent": 5.7, "vCPU_hours": 0.14, "longest_run": "Our DFT code, PBE+U single point with band energies (16 atoms, 80 k-points, bands at 22 k-points): 23 s on 4 vCPUs (AMD EPYC)"}], "hybrid functionals": [{"method": "B3LYP", "program": "our DFT code", "values": {"volume": 29.21, "a": 5.55, "b": 13.877, "c": 24.276}, "minus_measured": {"volume": 2.66, "a": 0.102, "b": 0.567, "c": 0.845}, "volume_above_measured_percent": 10.0, "vCPU_hours": 0.91, "longest_run": "Our DFT code, B3LYP relaxation (16 atoms, 24 k-points, 6 steps): 67 s on 16 vCPUs (AMD EPYC)"}, {"method": "HSE06", "program": "our DFT code", "values": {"volume": 27.59, "a": 5.462, "b": 13.579, "c": 23.806}, "minus_measured": {"volume": 1.04, "a": 0.014, "b": 0.269, "c": 0.375}, "volume_above_measured_percent": 3.9, "vCPU_hours": 0.58, "longest_run": "Our DFT code, HSE06 relaxation (16 atoms, 24 k-points, 5 steps): 43 s on 16 vCPUs (AMD EPYC)"}, {"method": "HSE06+D3", "program": "our DFT code", "values": {"volume": 24.77, "a": 5.387, "b": 12.989, "c": 22.657}, "minus_measured": {"volume": -1.78, "a": -0.061, "b": -0.321, "c": -0.774}, "volume_above_measured_percent": -6.7, "vCPU_hours": 0.67, "longest_run": "Our DFT code, HSE06+D3 relaxation (16 atoms, 24 k-points, 5 steps): 70 s on 16 vCPUs (AMD EPYC)"}, {"method": "HSEsol", "program": "our DFT code", "values": {"volume": 25.97, "a": 5.389, "b": 13.279, "c": 23.228}, "minus_measured": {"volume": -0.58, "a": -0.059, "b": -0.031, "c": -0.203}, "volume_above_measured_percent": -2.2, "vCPU_hours": 1.6, "longest_run": "Our DFT code, HSEsol relaxation (16 atoms, 24 k-points, 5 steps): 3.9 min on 16 vCPUs (AMD EPYC)"}, {"method": "PBE0", "program": "our DFT code", "values": {"volume": 27.51, "a": 5.458, "b": 13.567, "c": 23.777}, "minus_measured": {"volume": 0.96, "a": 0.01, "b": 0.257, "c": 0.346}, "volume_above_measured_percent": 3.6, "vCPU_hours": 0.94, "longest_run": "Our DFT code, PBE0 relaxation (16 atoms, 24 k-points, 5 steps): 78 s on 16 vCPUs (AMD EPYC)"}, {"method": "r²SCAN0", "program": "our DFT code", "values": {"volume": 26.86, "a": 5.449, "b": 13.423, "c": 23.501}, "minus_measured": {"volume": 0.31, "a": 0.001, "b": 0.113, "c": 0.07}, "volume_above_measured_percent": 1.2, "vCPU_hours": 0.9, "longest_run": "Our DFT code, r²SCAN0 relaxation (16 atoms, 24 k-points, 4 steps): 60 s on 16 vCPUs (AMD EPYC)"}, {"method": "r²SCANh", "program": "our DFT code", "values": {"volume": 26.87, "a": 5.434, "b": 13.43, "c": 23.561}, "minus_measured": {"volume": 0.32, "a": -0.014, "b": 0.12, "c": 0.13}, "volume_above_measured_percent": 1.2, "vCPU_hours": 0.62, "longest_run": "Our DFT code, r²SCANh relaxation (16 atoms, 24 k-points, 4 steps): 43 s on 16 vCPUs (AMD EPYC)"}]}, "without_a_value": [{"methods": ["SCAN in VASP"], "why": "Our set-up doesn't run it."}, {"methods": ["r²SCAN-L in VASP"], "why": "Our set-up doesn't run it."}, {"methods": ["OFR2 in VASP"], "why": "Our set-up doesn't run it."}]}